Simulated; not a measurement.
{"formula": "Tl4CdI6", "space_group": "P4/mnc", "property": "cell", "units": {"volume": "Å³ per atom", "a": "Å", "c": "Å"}, "notes": ["The measured volume is a single paper's, mostly at room temperature, and other papers' can differ from it by 1 or 2%.", "A calculated cell leaves out zero-point and thermal expansion, unless its method names them.", "The starting structure is a measured one from the Crystallography Open Database, with 22 atoms in the primitive cell.", "A method without structure_from relaxed the crystal itself. Its time sums all of its runs on this crystal, with any search of magnetic orders. A method with structure_from starts from that ground state, whose runs its time leaves out, and so does one with relaxed_again_from, which then relaxes the crystal by its own method. Runs on elements and free atoms, which many crystals share, are mostly left out too. Machines differ, so like runs' times can differ severalfold. K-points are counted before symmetry."], "caution": "Some of these results are doubtful; see the notes after them.", "measured": [{"quantity": "volume", "value": 37.19, "conditions": "at an unlisted temperature", "source": "Wang et al., Crystal Growth & Design, 2014; COD 4510234"}, {"quantity": "a", "value": 9.229, "conditions": "at an unlisted temperature", "source": "Wang et al., Crystal Growth & Design, 2014; COD 4510234"}, {"quantity": "c", "value": 9.605, "conditions": "at an unlisted temperature", "source": "Wang et al., Crystal Growth & Design, 2014; COD 4510234"}], "calculated": {"the local density approximation": [{"method": "LDA", "program": "our DFT code", "values": {"volume": 33.25, "a": 8.799, "c": 9.448}, "minus_measured": {"volume": -3.94, "a": -0.43, "c": -0.157}, "volume_above_measured_percent": -10.6, "vCPU_hours": 0.21, "longest_run": "Our DFT code, LDA single point (22 atoms, 3×3×3 k-mesh, spin-polarised): 20 s on 4 vCPUs (AMD EPYC)"}], "GGAs": [{"method": "AM05", "program": "VASP 6.6.1", "values": {"volume": 37.94, "a": 9.244, "c": 9.767}, "minus_measured": {"volume": 0.75, "a": 0.015, "c": 0.162}, "volume_above_measured_percent": 2.0}, {"method": "BLYP", "program": "our DFT code", "caution": "Some of these results are doubtful; see the notes after them.", "values": {"volume": 49.12, "a": 10.19, "c": 10.407}, "minus_measured": {"volume": 11.93, "a": 0.961, "c": 0.802}, "volume_above_measured_percent": 32.1, "vCPU_hours": 0.41, "longest_run": "Our DFT code, BLYP single point (22 atoms, 3×3×3 k-mesh, spin-polarised): 48 s on 4 vCPUs (AMD EPYC)"}, {"method": "PBE", "program": "VASP 6.6.1", "values": {"volume": 40.63, "a": 9.486, "c": 9.932}, "minus_measured": {"volume": 3.44, "a": 0.257, "c": 0.327}, "volume_above_measured_percent": 9.3}, {"method": "PBE", "program": "our DFT code", "values": {"volume": 40.6, "a": 9.484, "c": 9.931}, "minus_measured": {"volume": 3.41, "a": 0.255, "c": 0.326}, "volume_above_measured_percent": 9.2, "vCPU_hours": 0.23, "longest_run": "Our DFT code, PBE single point (22 atoms, 3×3×3 k-mesh, spin-polarised): 48 s on 4 vCPUs (AMD EPYC)"}, {"method": "PBEsol", "program": "our DFT code", "values": {"volume": 35.37, "a": 9.001, "c": 9.605}, "minus_measured": {"volume": -1.82, "a": -0.228, "c": 0.0}, "volume_above_measured_percent": -4.9, "vCPU_hours": 0.19, "longest_run": "Our DFT code, PBEsol single point (22 atoms, 3×3×3 k-mesh, spin-polarised): 21 s on 4 vCPUs (AMD EPYC)"}, {"method": "PBEsol", "program": "VASP 6.6.1", "values": {"volume": 35.39, "a": 9.005, "c": 9.601}, "minus_measured": {"volume": -1.8, "a": -0.224, "c": -0.004}, "volume_above_measured_percent": -4.8}, {"method": "revPBE", "program": "our DFT code", "caution": "Some of these results are doubtful; see the notes after them.", "values": {"volume": 47.99, "a": 10.084, "c": 10.384}, "minus_measured": {"volume": 10.8, "a": 0.855, "c": 0.779}, "volume_above_measured_percent": 29.1, "vCPU_hours": 0.33, "longest_run": "Our DFT code, revPBE relaxation (22 atoms, 3×3×3 k-mesh, 9 steps): 32 s on 16 vCPUs (AMD EPYC)"}, {"method": "RPBE", "program": "our DFT code", "caution": "Some of these results are doubtful; see the notes after them.", "values": {"volume": 50.07, "a": 10.242, "c": 10.502}, "minus_measured": {"volume": 12.88, "a": 1.013, "c": 0.897}, "volume_above_measured_percent": 34.7, "vCPU_hours": 0.48, "longest_run": "Our DFT code, RPBE single point with band energies (22 atoms, 3×3×3 k-mesh, bands at 17 k-points): 34 s on 16 vCPUs (Intel Xeon)"}], "GGAs with dispersion forces": [{"method": "BEEF-vdW", "program": "VASP 6.6.1", "values": {"volume": 43.01, "a": 9.701, "c": 10.054}, "minus_measured": {"volume": 5.82, "a": 0.472, "c": 0.449}, "volume_above_measured_percent": 15.7}, {"method": "optB86b-vdW", "program": "VASP 6.6.1", "values": {"volume": 36.69, "a": 9.143, "c": 9.655}, "minus_measured": {"volume": -0.5, "a": -0.086, "c": 0.05}, "volume_above_measured_percent": -1.3}, {"method": "optB88-vdW", "program": "VASP 6.6.1", "values": {"volume": 37.75, "a": 9.25, "c": 9.706}, "minus_measured": {"volume": 0.56, "a": 0.021, "c": 0.101}, "volume_above_measured_percent": 1.5}, {"method": "PBE+D3", "program": "our DFT code", "values": {"volume": 36.58, "a": 9.131, "c": 9.654}, "minus_measured": {"volume": -0.61, "a": -0.098, "c": 0.049}, "volume_above_measured_percent": -1.6, "vCPU_hours": 0.29, "longest_run": "Our DFT code, PBE+D3 single point (22 atoms, 3×3×3 k-mesh, spin-polarised): 43 s on 4 vCPUs (AMD EPYC)"}, {"method": "rev-vdW-DF2", "program": "VASP 6.6.1", "values": {"volume": 37.02, "a": 9.176, "c": 9.672}, "minus_measured": {"volume": -0.17, "a": -0.053, "c": 0.067}, "volume_above_measured_percent": -0.4}, {"method": "revPBE+D3", "program": "our DFT code", "values": {"volume": 36.57, "a": 9.135, "c": 9.642}, "minus_measured": {"volume": -0.62, "a": -0.094, "c": 0.037}, "volume_above_measured_percent": -1.7, "vCPU_hours": 0.42, "longest_run": "Our DFT code, revPBE+D3 single point (22 atoms, 3×3×3 k-mesh, spin-polarised): 52 s on 4 vCPUs (AMD EPYC)"}, {"method": "rVV10", "program": "VASP 6.6.1", "values": {"volume": 37.89, "a": 9.263, "c": 9.715}, "minus_measured": {"volume": 0.7, "a": 0.034, "c": 0.11}, "volume_above_measured_percent": 1.9}, {"method": "vdW-DF-cx", "program": "VASP 6.6.1", "values": {"volume": 35.65, "a": 9.04, "c": 9.598}, "minus_measured": {"volume": -1.54, "a": -0.189, "c": -0.007}, "volume_above_measured_percent": -4.1}, {"method": "vdW-DF2", "program": "VASP 6.6.1", "values": {"volume": 43.12, "a": 9.755, "c": 9.968}, "minus_measured": {"volume": 5.93, "a": 0.526, "c": 0.363}, "volume_above_measured_percent": 16.0}, {"method": "vdW-DF3-opt2", "program": "VASP 6.6.1", "values": {"volume": 36.48, "a": 9.125, "c": 9.637}, "minus_measured": {"volume": -0.71, "a": -0.104, "c": 0.032}, "volume_above_measured_percent": -1.9}], "meta-GGAs": [{"method": "LAK", "program": "VASP 6.6.1", "values": {"volume": 41.59, "a": 9.581, "c": 9.968}, "minus_measured": {"volume": 4.4, "a": 0.352, "c": 0.363}, "volume_above_measured_percent": 11.8}, {"method": "MS2", "program": "VASP 6.6.1", "values": {"volume": 37.16, "a": 9.159, "c": 9.745}, "minus_measured": {"volume": -0.03, "a": -0.07, "c": 0.14}, "volume_above_measured_percent": -0.1}, {"method": "OFR2", "program": "VASP 6.6.1", "values": {"volume": 36.13, "a": 9.07, "c": 9.662}, "minus_measured": {"volume": -1.06, "a": -0.159, "c": 0.057}, "volume_above_measured_percent": -2.9}, {"method": "revTPSS", "program": "VASP 6.6.1", "values": {"volume": 37.25, "a": 9.164, "c": 9.76}, "minus_measured": {"volume": 0.06, "a": -0.065, "c": 0.155}, "volume_above_measured_percent": 0.2}, {"method": "r²SCAN", "program": "our DFT code", "values": {"volume": 38.57, "a": 9.286, "c": 9.84}, "minus_measured": {"volume": 1.38, "a": 0.057, "c": 0.235}, "volume_above_measured_percent": 3.7, "vCPU_hours": 0.4, "longest_run": "Our DFT code, r²SCAN single point (22 atoms, 3×3×3 k-mesh, spin-polarised): 75 s on 4 vCPUs (Intel Xeon)"}, {"method": "r²SCAN", "program": "VASP 6.6.1", "values": {"volume": 38.57, "a": 9.288, "c": 9.836}, "minus_measured": {"volume": 1.38, "a": 0.059, "c": 0.231}, "volume_above_measured_percent": 3.7}, {"method": "r²SCAN", "program": "ABINIT 10.8.3", "values": {"volume": 38.58, "a": 9.286, "c": 9.844}, "minus_measured": {"volume": 1.39, "a": 0.057, "c": 0.239}, "volume_above_measured_percent": 3.8}, {"method": "r²SCAN+D3", "program": "our DFT code", "values": {"volume": 37.07, "a": 9.151, "c": 9.739}, "minus_measured": {"volume": -0.12, "a": -0.078, "c": 0.134}, "volume_above_measured_percent": -0.3, "vCPU_hours": 0.39, "longest_run": "Our DFT code, r²SCAN+D3 single point (22 atoms, 3×3×3 k-mesh, spin-polarised): 57 s on 4 vCPUs (AMD EPYC)"}, {"method": "r²SCAN+D4", "program": "our DFT code", "values": {"volume": 39.19, "a": 9.368, "c": 9.824}, "minus_measured": {"volume": 2.0, "a": 0.139, "c": 0.219}, "volume_above_measured_percent": 5.4, "vCPU_hours": 0.3, "longest_run": "Our DFT code, r²SCAN+D4 single point (22 atoms, 3×3×3 k-mesh, spin-polarised): 57 s on 4 vCPUs (AMD EPYC)"}, {"method": "r²SCAN+rVV10", "program": "our DFT code", "values": {"volume": 36.55, "a": 9.102, "c": 9.706}, "minus_measured": {"volume": -0.64, "a": -0.127, "c": 0.101}, "volume_above_measured_percent": -1.7, "vCPU_hours": 0.31, "longest_run": "Our DFT code, r²SCAN+rVV10 single point with band energies (22 atoms, 3×3×3 k-mesh, bands at 52 k-points): 20 s on 16 vCPUs (AMD EPYC)"}, {"method": "r²SCAN-L", "program": "VASP 6.6.1", "values": {"volume": 38.99, "a": 9.333, "c": 9.848}, "minus_measured": {"volume": 1.8, "a": 0.104, "c": 0.243}, "volume_above_measured_percent": 4.8}, {"method": "SCAN", "program": "VASP 6.6.1", "values": {"volume": 38.0, "a": 9.256, "c": 9.758}, "minus_measured": {"volume": 0.81, "a": 0.027, "c": 0.153}, "volume_above_measured_percent": 2.2}], "hybrid functionals": [{"method": "B3LYP", "program": "our DFT code", "caution": "Some of these results are doubtful; see the notes after them.", "values": {"volume": 46.08, "a": 9.962, "c": 10.215}, "minus_measured": {"volume": 8.89, "a": 0.733, "c": 0.61}, "volume_above_measured_percent": 23.9, "vCPU_hours": 4.1, "longest_run": "Our DFT code, B3LYP relaxation (22 atoms, 8 k-points, 8 steps): 5.0 min on 32 vCPUs (AMD EPYC)"}, {"method": "HSE06", "program": "our DFT code", "values": {"volume": 40.13, "a": 9.437, "c": 9.913}, "minus_measured": {"volume": 2.94, "a": 0.208, "c": 0.308}, "volume_above_measured_percent": 7.9, "vCPU_hours": 2.0, "longest_run": "Our DFT code, HSE06 relaxation (22 atoms, 8 k-points, 7 steps): 94 s on 32 vCPUs (AMD EPYC)"}, {"method": "HSE06", "program": "VASP 6.6.1", "values": {"volume": 40.27, "a": 9.449, "c": 9.922}, "minus_measured": {"volume": 3.08, "a": 0.22, "c": 0.317}, "volume_above_measured_percent": 8.3}, {"method": "HSE06+D3", "program": "our DFT code", "values": {"volume": 35.24, "a": 9.001, "c": 9.571}, "minus_measured": {"volume": -1.95, "a": -0.228, "c": -0.034}, "volume_above_measured_percent": -5.2, "vCPU_hours": 1.1, "longest_run": "Our DFT code, HSE06+D3 relaxation (22 atoms, 8 k-points, 6 steps): 59 s on 32 vCPUs (AMD EPYC)"}, {"method": "HSEsol", "program": "our DFT code", "values": {"volume": 36.3, "a": 9.095, "c": 9.654}, "minus_measured": {"volume": -0.89, "a": -0.134, "c": 0.049}, "volume_above_measured_percent": -2.4, "vCPU_hours": 9.3, "longest_run": "Our DFT code, HSEsol relaxation (22 atoms, 8 k-points, 6 steps): 16 min on 32 vCPUs (Intel Xeon)"}, {"method": "PBE0", "program": "our DFT code", "values": {"volume": 39.89, "a": 9.415, "c": 9.898}, "minus_measured": {"volume": 2.7, "a": 0.186, "c": 0.293}, "volume_above_measured_percent": 7.3, "vCPU_hours": 1.5, "longest_run": "Our DFT code, PBE0 relaxation (22 atoms, 8 k-points, 7 steps): 94 s on 32 vCPUs (AMD EPYC)"}, {"method": "r²SCAN0", "program": "our DFT code", "values": {"volume": 38.68, "a": 9.302, "c": 9.833}, "minus_measured": {"volume": 1.49, "a": 0.073, "c": 0.228}, "volume_above_measured_percent": 4.0, "vCPU_hours": 4.0, "longest_run": "Our DFT code, r²SCAN0 relaxation (22 atoms, 8 k-points, 5 steps): 5.9 min on 32 vCPUs (Intel Xeon)"}, {"method": "r²SCANh", "program": "our DFT code", "values": {"volume": 38.65, "a": 9.298, "c": 9.836}, "minus_measured": {"volume": 1.46, "a": 0.069, "c": 0.231}, "volume_above_measured_percent": 3.9, "vCPU_hours": 1.9, "longest_run": "Our DFT code, r²SCANh relaxation (22 atoms, 8 k-points, 4 steps): 2.2 min on 32 vCPUs (Intel Xeon)"}]}, "notes_on_the_results": {"notes_on_several_methods": [{"methods": ["BLYP", "revPBE", "RPBE", "B3LYP"], "note": "Its relaxation moved far from the starting structure, so its bonding may differ from the real crystal's."}]}}